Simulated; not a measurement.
{"formula": "LaCuOSe", "space_group": "P4/nmm", "property": "cell", "units": {"volume": "Å³ per atom", "a": "Å", "c": "Å"}, "notes": ["The measured volume is a single paper's, mostly at room temperature, and other papers' can differ from it by 1 or 2%.", "A calculated cell leaves out zero-point and thermal expansion, unless its method names them.", "The starting structure is a measured one from the Crystallography Open Database, with 8 atoms in the primitive cell.", "A method without structure_from relaxed the crystal itself. Its time sums all of its runs on this crystal, with any search of magnetic orders. A method with structure_from starts from that ground state, whose runs its time leaves out, and so does one with relaxed_again_from, which then relaxes the crystal by its own method. Runs on elements and free atoms, which many crystals share, are mostly left out too. Machines differ, so like runs' times can differ severalfold. K-points are counted before symmetry."], "measured": [{"quantity": "volume", "value": 18.19, "conditions": "at an unlisted temperature", "source": "Ueda and Hosono, Thin Solid Films 411, 115, 2002; COD 1532344"}, {"quantity": "a", "value": 4.067, "conditions": "at an unlisted temperature", "source": "Ueda and Hosono, Thin Solid Films 411, 115, 2002; COD 1532344"}, {"quantity": "c", "value": 8.798, "conditions": "at an unlisted temperature", "source": "Ueda and Hosono, Thin Solid Films 411, 115, 2002; COD 1532344"}], "calculated": {"the local density approximation": [{"method": "LDA", "program": "our DFT code", "values": {"volume": 16.9, "a": 3.979, "c": 8.536}, "minus_measured": {"volume": -1.29, "a": -0.088, "c": -0.262}, "volume_above_measured_percent": -7.1, "vCPU_hours": 0.037, "longest_run": "Our DFT code, LDA single point with band energies (8 atoms, 64 k-points, bands at 63 k-points): 12 s on 4 vCPUs (Intel Xeon)"}], "GGAs": [{"method": "AM05", "program": "VASP 6.6.1", "values": {"volume": 17.48, "a": 4.018, "c": 8.661}, "minus_measured": {"volume": -0.71, "a": -0.049, "c": -0.137}, "volume_above_measured_percent": -3.9}, {"method": "BLYP", "program": "our DFT code", "values": {"volume": 19.63, "a": 4.142, "c": 9.153}, "minus_measured": {"volume": 1.44, "a": 0.075, "c": 0.355}, "volume_above_measured_percent": 7.9, "vCPU_hours": 0.051, "longest_run": "Our DFT code, BLYP relaxation (8 atoms, 64 k-points, 7 steps): 10 s on 4 vCPUs (AMD EPYC)"}, {"method": "PBE", "program": "VASP 6.6.1", "values": {"volume": 18.37, "a": 4.075, "c": 8.848}, "minus_measured": {"volume": 0.18, "a": 0.008, "c": 0.05}, "volume_above_measured_percent": 1.0}, {"method": "PBE", "program": "our DFT code", "values": {"volume": 18.38, "a": 4.075, "c": 8.852}, "minus_measured": {"volume": 0.19, "a": 0.008, "c": 0.054}, "volume_above_measured_percent": 1.0, "vCPU_hours": 0.048, "longest_run": "Our DFT code, PBE single point with band energies (8 atoms, 64 k-points, bands at 63 k-points): 12 s on 4 vCPUs (AMD EPYC)"}, {"method": "PBEsol", "program": "our DFT code", "values": {"volume": 17.42, "a": 4.016, "c": 8.64}, "minus_measured": {"volume": -0.77, "a": -0.051, "c": -0.158}, "volume_above_measured_percent": -4.2, "vCPU_hours": 0.038, "longest_run": "Our DFT code, PBEsol relaxation (8 atoms, 64 k-points, 6 steps): 9 s on 4 vCPUs (AMD EPYC)"}, {"method": "PBEsol", "program": "VASP 6.6.1", "values": {"volume": 17.42, "a": 4.017, "c": 8.64}, "minus_measured": {"volume": -0.77, "a": -0.05, "c": -0.158}, "volume_above_measured_percent": -4.2}, {"method": "revPBE", "program": "our DFT code", "values": {"volume": 18.86, "a": 4.103, "c": 8.958}, "minus_measured": {"volume": 0.67, "a": 0.036, "c": 0.16}, "volume_above_measured_percent": 3.7, "vCPU_hours": 0.052, "longest_run": "Our DFT code, revPBE single point (8 atoms, 294 k-points): 14 s on 4 vCPUs (Intel Xeon)"}, {"method": "RPBE", "program": "our DFT code", "values": {"volume": 19.04, "a": 4.115, "c": 8.999}, "minus_measured": {"volume": 0.85, "a": 0.048, "c": 0.201}, "volume_above_measured_percent": 4.7, "vCPU_hours": 0.052, "longest_run": "Our DFT code, RPBE single point with band energies (8 atoms, 64 k-points, bands at 63 k-points): 12 s on 4 vCPUs (AMD EPYC)"}], "GGAs with dispersion forces": [{"method": "BEEF-vdW", "program": "VASP 6.6.1", "values": {"volume": 18.75, "a": 4.102, "c": 8.914}, "minus_measured": {"volume": 0.56, "a": 0.035, "c": 0.116}, "volume_above_measured_percent": 3.1}, {"method": "optB86b-vdW", "program": "VASP 6.6.1", "values": {"volume": 17.84, "a": 4.052, "c": 8.696}, "minus_measured": {"volume": -0.35, "a": -0.015, "c": -0.102}, "volume_above_measured_percent": -1.9}, {"method": "optB88-vdW", "program": "VASP 6.6.1", "values": {"volume": 18.27, "a": 4.076, "c": 8.801}, "minus_measured": {"volume": 0.08, "a": 0.009, "c": 0.003}, "volume_above_measured_percent": 0.5}, {"method": "PBE+D3", "program": "our DFT code", "values": {"volume": 17.59, "a": 4.034, "c": 8.646}, "minus_measured": {"volume": -0.6, "a": -0.033, "c": -0.152}, "volume_above_measured_percent": -3.3, "vCPU_hours": 0.036, "longest_run": "Our DFT code, PBE+D3 relaxation (8 atoms, 64 k-points, 6 steps): 7 s on 4 vCPUs (AMD EPYC)"}, {"method": "rev-vdW-DF2", "program": "VASP 6.6.1", "values": {"volume": 17.91, "a": 4.055, "c": 8.715}, "minus_measured": {"volume": -0.28, "a": -0.012, "c": -0.083}, "volume_above_measured_percent": -1.5}, {"method": "revPBE+D3", "program": "our DFT code", "values": {"volume": 17.33, "a": 4.021, "c": 8.575}, "minus_measured": {"volume": -0.86, "a": -0.046, "c": -0.223}, "volume_above_measured_percent": -4.7, "vCPU_hours": 0.046, "longest_run": "Our DFT code, revPBE+D3 single point with band energies (8 atoms, 64 k-points, bands at 63 k-points): 11 s on 4 vCPUs (AMD EPYC)"}, {"method": "rVV10", "program": "VASP 6.6.1", "values": {"volume": 18.75, "a": 4.106, "c": 8.893}, "minus_measured": {"volume": 0.56, "a": 0.039, "c": 0.095}, "volume_above_measured_percent": 3.1}, {"method": "vdW-DF-cx", "program": "VASP 6.6.1", "values": {"volume": 17.54, "a": 4.034, "c": 8.623}, "minus_measured": {"volume": -0.65, "a": -0.033, "c": -0.175}, "volume_above_measured_percent": -3.6}, {"method": "vdW-DF2", "program": "VASP 6.6.1", "values": {"volume": 20.15, "a": 4.181, "c": 9.218}, "minus_measured": {"volume": 1.96, "a": 0.114, "c": 0.42}, "volume_above_measured_percent": 10.8}, {"method": "vdW-DF3-opt2", "program": "VASP 6.6.1", "values": {"volume": 17.8, "a": 4.049, "c": 8.688}, "minus_measured": {"volume": -0.39, "a": -0.018, "c": -0.11}, "volume_above_measured_percent": -2.1}], "meta-GGAs": [{"method": "LAK", "program": "VASP 6.6.1", "values": {"volume": 19.03, "a": 4.102, "c": 9.047}, "minus_measured": {"volume": 0.84, "a": 0.035, "c": 0.249}, "volume_above_measured_percent": 4.6}, {"method": "MS2", "program": "VASP 6.6.1", "values": {"volume": 17.68, "a": 4.029, "c": 8.715}, "minus_measured": {"volume": -0.51, "a": -0.038, "c": -0.083}, "volume_above_measured_percent": -2.8}, {"method": "revTPSS", "program": "VASP 6.6.1", "values": {"volume": 17.68, "a": 4.043, "c": 8.649}, "minus_measured": {"volume": -0.51, "a": -0.024, "c": -0.149}, "volume_above_measured_percent": -2.8}, {"method": "r²SCAN", "program": "our DFT code", "values": {"volume": 18.14, "a": 4.057, "c": 8.815}, "minus_measured": {"volume": -0.05, "a": -0.01, "c": 0.017}, "volume_above_measured_percent": -0.3, "vCPU_hours": 0.048, "longest_run": "Our DFT code, r²SCAN single point with band energies (8 atoms, 64 k-points, bands at 63 k-points): 16 s on 4 vCPUs (Intel Xeon)"}, {"method": "r²SCAN", "program": "VASP 6.6.1", "values": {"volume": 18.12, "a": 4.056, "c": 8.811}, "minus_measured": {"volume": -0.07, "a": -0.011, "c": 0.013}, "volume_above_measured_percent": -0.4}, {"method": "r²SCAN+D3", "program": "our DFT code", "values": {"volume": 17.79, "a": 4.038, "c": 8.73}, "minus_measured": {"volume": -0.4, "a": -0.029, "c": -0.068}, "volume_above_measured_percent": -2.2, "vCPU_hours": 0.052, "longest_run": "Our DFT code, r²SCAN+D3 single point (8 atoms, 294 k-points): 11 s on 4 vCPUs (AMD EPYC)"}, {"method": "r²SCAN+D4", "program": "our DFT code", "values": {"volume": 17.91, "a": 4.044, "c": 8.76}, "minus_measured": {"volume": -0.28, "a": -0.023, "c": -0.038}, "volume_above_measured_percent": -1.5, "vCPU_hours": 0.044, "longest_run": "Our DFT code, r²SCAN+D4 relaxation (8 atoms, 64 k-points, 6 steps): 9 s on 4 vCPUs (AMD EPYC)"}, {"method": "r²SCAN+rVV10", "program": "our DFT code", "values": {"volume": 17.84, "a": 4.043, "c": 8.735}, "minus_measured": {"volume": -0.35, "a": -0.024, "c": -0.063}, "volume_above_measured_percent": -1.9, "vCPU_hours": 0.044, "longest_run": "Our DFT code, r²SCAN+rVV10 relaxation (8 atoms, 64 k-points, 6 steps): 10 s on 4 vCPUs (AMD EPYC)"}, {"method": "SCAN", "program": "VASP 6.6.1", "values": {"volume": 17.96, "a": 4.042, "c": 8.797}, "minus_measured": {"volume": -0.23, "a": -0.025, "c": -0.001}, "volume_above_measured_percent": -1.2}], "hybrid functionals": [{"method": "B3LYP", "program": "our DFT code", "values": {"volume": 19.28, "a": 4.116, "c": 9.102}, "minus_measured": {"volume": 1.09, "a": 0.049, "c": 0.304}, "volume_above_measured_percent": 6.0, "vCPU_hours": 0.35, "longest_run": "Our DFT code, B3LYP relaxation (8 atoms, 75 k-points, 6 steps): 43 s on 16 vCPUs (AMD EPYC)"}, {"method": "HSE06", "program": "our DFT code", "values": {"volume": 18.23, "a": 4.058, "c": 8.855}, "minus_measured": {"volume": 0.04, "a": -0.009, "c": 0.057}, "volume_above_measured_percent": 0.2, "vCPU_hours": 0.23, "longest_run": "Our DFT code, HSE06 single point with band energies (8 atoms, 64 k-points, bands at 3 k-points): 21 s on 16 vCPUs (AMD EPYC)"}, {"method": "HSE06+D3", "program": "our DFT code", "values": {"volume": 17.21, "a": 4.005, "c": 8.581}, "minus_measured": {"volume": -0.98, "a": -0.062, "c": -0.217}, "volume_above_measured_percent": -5.4, "vCPU_hours": 0.5, "longest_run": "Our DFT code, HSE06+D3 relaxation (8 atoms, 75 k-points, 6 steps): 86 s on 16 vCPUs (Intel Xeon)"}, {"method": "HSEsol", "program": "our DFT code", "values": {"volume": 17.6, "a": 4.02, "c": 8.712}, "minus_measured": {"volume": -0.59, "a": -0.047, "c": -0.086}, "volume_above_measured_percent": -3.2, "vCPU_hours": 0.73, "longest_run": "Our DFT code, HSEsol relaxation (8 atoms, 75 k-points, 7 steps): 2.0 min on 16 vCPUs (AMD EPYC)"}, {"method": "PBE0", "program": "our DFT code", "values": {"volume": 18.22, "a": 4.058, "c": 8.85}, "minus_measured": {"volume": 0.03, "a": -0.009, "c": 0.052}, "volume_above_measured_percent": 0.2, "vCPU_hours": 0.51, "longest_run": "Our DFT code, PBE0 relaxation (8 atoms, 75 k-points, 5 steps): 87 s on 16 vCPUs (Intel Xeon)"}, {"method": "r²SCAN0", "program": "our DFT code", "values": {"volume": 18.17, "a": 4.054, "c": 8.842}, "minus_measured": {"volume": -0.02, "a": -0.013, "c": 0.044}, "volume_above_measured_percent": -0.1, "vCPU_hours": 0.45, "longest_run": "Our DFT code, r²SCAN0 single point with band energies (8 atoms, 64 k-points, bands at 3 k-points): 61 s on 16 vCPUs (Intel Xeon)"}, {"method": "r²SCANh", "program": "our DFT code", "values": {"volume": 18.15, "a": 4.057, "c": 8.821}, "minus_measured": {"volume": -0.04, "a": -0.01, "c": 0.023}, "volume_above_measured_percent": -0.2, "vCPU_hours": 0.23, "longest_run": "Our DFT code, r²SCANh relaxation (8 atoms, 75 k-points, 4 steps): 25 s on 16 vCPUs (AMD EPYC)"}]}, "without_a_value": [{"methods": ["r²SCAN in ABINIT"]}, {"methods": ["r²SCAN-L in VASP"], "why": "Our set-up doesn't run it."}, {"methods": ["OFR2 in VASP"], "why": "Our set-up doesn't run it."}]}